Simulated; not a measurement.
{"formula": "Fe3Al", "space_group": "Fm-3m", "property": "magnetic order and moments", "units": {"spin moment of Fe": "μB"}, "notes": ["A real order can be non-collinear, or repeat over a longer distance than any of the few arrangements that are calculated.", "An ordered moment that is measured by neutrons includes the orbital part, and in an antiferromagnet is lowered by zero-point fluctuations of the spins, while a calculated one is the spin within a sphere.", "An atom's calculated moment is the spin within a sphere whose radius is about 0.4 of its shortest bond. That isn't what is measured: in an ionic crystal it leaves out part of the ion's spin, a tenth in one test. So no difference from a measured moment is worked out.", "A ground state's magnetic order is among collinear orders.", "A ground state's spin moment of Fe is of the spin within an atomic sphere.", "A hybrid's magnetic order is among a few collinear orders from r²SCAN's search.", "The starting structure is a calculated one from the Materials Project, with 4 atoms in the primitive cell.", "Each ground state has the lowest of a few collinear magnetic orders, which needn't be the real crystal's.", "A method without structure_from relaxed the crystal itself. Its time sums all of its runs on this crystal, with any search of magnetic orders. A method with structure_from starts from that ground state, whose runs its time leaves out, and so does one with relaxed_again_from, which then relaxes the crystal by its own method. Runs on elements and free atoms, which many crystals share, are mostly left out too. Machines differ, so like runs' times can differ severalfold. K-points are counted before symmetry."], "measured": [{"quantity": "magnetic order", "value": "ferromagnetic", "conditions": "by magnetisation measurements, on an arc-melted bulk alloy", "source": "Dash et al., Physical Chemistry Chemical Physics, 2019"}, {"quantity": "ordered moment of Fe", "value": 2.18, "conditions": "the larger of two Fe sites' moments", "source": "quoted by Bansil et al., arXiv:cond-mat/9910249, 1999"}], "calculated": {"the local density approximation": [{"method": "LDA", "program": "our DFT code", "qualified_as": {"magnetic order": "undecided"}, "values": {"magnetic order": "antiferromagnetic", "spin moment of Fe": 2.19}, "vCPU_hours": 0.35, "longest_run": "Our DFT code, LDA single point (4 atoms, 9×9×9 k-mesh, spin-polarised, light settings): 18 s on 4 vCPUs (AMD EPYC)"}], "GGAs": [{"method": "AM05", "program": "VASP 6.6.1", "values": {"magnetic order": "ferromagnetic", "spin moment of Fe": 2.35}}, {"method": "BLYP", "program": "our DFT code", "values": {"magnetic order": "ferromagnetic", "spin moment of Fe": 2.41}, "vCPU_hours": 0.58, "longest_run": "Our DFT code, BLYP single point (4 atoms, 9×9×9 k-mesh, spin-polarised, light settings): 30 s on 4 vCPUs (AMD EPYC)"}, {"method": "PBE", "program": "our DFT code", "values": {"magnetic order": "ferromagnetic", "spin moment of Fe": 2.4}, "vCPU_hours": 0.42, "longest_run": "Our DFT code, PBE single point (16 atoms, 480 k-points, spin-polarised): 20 s on 16 vCPUs (Intel Xeon)"}, {"method": "PBEsol", "program": "our DFT code", "values": {"magnetic order": "ferromagnetic", "spin moment of Fe": 2.33}, "vCPU_hours": 0.37, "longest_run": "Our DFT code, PBEsol single point (4 atoms, 9×9×9 k-mesh, spin-polarised, light settings): 31 s on 4 vCPUs (AMD EPYC)"}, {"method": "revPBE", "program": "our DFT code", "values": {"magnetic order": "ferromagnetic", "spin moment of Fe": 2.44}, "vCPU_hours": 0.37, "longest_run": "Our DFT code, revPBE single point (4 atoms, 9×9×9 k-mesh, spin-polarised, light settings): 15 s on 4 vCPUs (AMD EPYC)"}, {"method": "RPBE", "program": "our DFT code", "values": {"magnetic order": "ferromagnetic", "spin moment of Fe": 2.45}, "vCPU_hours": 0.45, "longest_run": "Our DFT code, RPBE relaxation (16 atoms, 200 k-points, spin-polarised, 7 steps): 25 s on 16 vCPUs (Intel Xeon)"}], "GGAs with dispersion forces": [{"method": "BEEF-vdW", "program": "VASP 6.6.1", "values": {"magnetic order": "ferromagnetic", "spin moment of Fe": 2.48}}, {"method": "optB86b-vdW", "program": "VASP 6.6.1", "values": {"magnetic order": "ferromagnetic", "spin moment of Fe": 2.39}}, {"method": "optB88-vdW", "program": "VASP 6.6.1", "values": {"magnetic order": "ferromagnetic", "spin moment of Fe": 2.38}}, {"method": "PBE+D3", "program": "our DFT code", "values": {"magnetic order": "ferromagnetic", "spin moment of Fe": 2.36}, "vCPU_hours": 0.34, "longest_run": "Our DFT code, PBE+D3 single point (4 atoms, 9×9×9 k-mesh, spin-polarised, light settings): 20 s on 4 vCPUs (AMD EPYC)"}, {"method": "rev-vdW-DF2", "program": "VASP 6.6.1", "values": {"magnetic order": "ferromagnetic", "spin moment of Fe": 2.38}}, {"method": "revPBE+D3", "program": "our DFT code", "values": {"magnetic order": "ferromagnetic", "spin moment of Fe": 2.37}, "vCPU_hours": 0.44, "longest_run": "Our DFT code, revPBE+D3 relaxation (16 atoms, 210 k-points, spin-polarised, 8 steps): 25 s on 16 vCPUs (Intel Xeon)"}, {"method": "rVV10", "program": "VASP 6.6.1", "values": {"magnetic order": "ferromagnetic", "spin moment of Fe": 2.34}}, {"method": "vdW-DF-cx", "program": "VASP 6.6.1", "values": {"magnetic order": "ferromagnetic", "spin moment of Fe": 2.38}}, {"method": "vdW-DF2", "program": "VASP 6.6.1", "values": {"magnetic order": "ferromagnetic", "spin moment of Fe": 2.4}}, {"method": "vdW-DF3-opt2", "program": "VASP 6.6.1", "values": {"magnetic order": "ferromagnetic", "spin moment of Fe": 2.37}}], "meta-GGAs": [{"method": "LAK", "program": "VASP 6.6.1", "values": {"magnetic order": "ferromagnetic", "spin moment of Fe": 2.96}}, {"method": "MS2", "program": "VASP 6.6.1", "notes": ["In our tests on magnetic metals, MS2's runs in VASP on one structure settled in states up to 0.17 eV per atom apart."], "values": {"magnetic order": "antiferromagnetic", "spin moment of Fe": 2.24}}, {"method": "OFR2", "program": "VASP 6.6.1", "values": {"magnetic order": "ferromagnetic", "spin moment of Fe": 2.42}}, {"method": "revTPSS", "program": "VASP 6.6.1", "values": {"magnetic order": "ferromagnetic", "spin moment of Fe": 2.39}}, {"method": "r²SCAN", "program": "our DFT code", "notes": ["In our tests r²SCAN made most magnetic metals' net moments too large, a few by over half. A weak moment can be several times too large, and even a large one may not be real."], "values": {"magnetic order": "ferromagnetic", "spin moment of Fe": 2.64}, "vCPU_hours": 0.76, "longest_run": "Our DFT code, r²SCAN relaxation (16 atoms, 210 k-points, spin-polarised, 11 steps): 67 s on 16 vCPUs (Intel Xeon)"}, {"method": "r²SCAN", "program": "VASP 6.6.1", "notes": ["In our tests r²SCAN made most magnetic metals' net moments too large, a few by over half. A weak moment can be several times too large, and even a large one may not be real."], "values": {"magnetic order": "ferromagnetic", "spin moment of Fe": 2.65}}, {"method": "r²SCAN+D3", "program": "our DFT code", "notes": ["In our tests, without D3, r²SCAN made most magnetic metals' net moments too large, a few by over half. A weak moment can be several times too large, and even a large one may not be real."], "values": {"magnetic order": "ferromagnetic", "spin moment of Fe": 2.62}, "vCPU_hours": 0.59, "longest_run": "Our DFT code, r²SCAN+D3 single point (16 atoms, 480 k-points, spin-polarised): 29 s on 16 vCPUs (Intel Xeon)"}, {"method": "r²SCAN+D4", "program": "our DFT code", "notes": ["In our tests, without D4, r²SCAN made most magnetic metals' net moments too large, a few by over half. A weak moment can be several times too large, and even a large one may not be real."], "values": {"magnetic order": "ferromagnetic", "spin moment of Fe": 2.63}, "vCPU_hours": 0.6, "longest_run": "Our DFT code, r²SCAN+D4 relaxation (16 atoms, 210 k-points, spin-polarised, 11 steps): 25 s on 16 vCPUs (AMD EPYC)"}, {"method": "r²SCAN+rVV10", "program": "our DFT code", "notes": ["In our tests, without rVV10, r²SCAN made most magnetic metals' net moments too large, a few by over half. A weak moment can be several times too large, and even a large one may not be real."], "values": {"magnetic order": "ferromagnetic", "spin moment of Fe": 2.63}, "vCPU_hours": 0.53, "longest_run": "Our DFT code, r²SCAN+rVV10 relaxation (16 atoms, 210 k-points, spin-polarised, 11 steps): 26 s on 16 vCPUs (AMD EPYC)"}], "hybrid functionals": [{"method": "B3LYP", "program": "our DFT code", "notes": ["In a magnetic alloy or element, B3LYP has several states of the d orbitals, and one of lower symmetry may lie below this one. In our tests in HSE06 one did in four of eight such metals, by 0.04 to 0.21 eV per atom. Opposed spins can themselves lower the symmetry and reach such a state, so the difference between the two orders may be off by as much."], "values": {"magnetic order": "ferromagnetic", "spin moment of Fe": 2.95}, "vCPU_hours": 19, "longest_run": "Our DFT code, B3LYP relaxation (8 atoms, 256 k-points, spin-polarised, 6 steps): 24 min on 16 vCPUs (Intel Xeon)"}, {"method": "HSE06", "program": "our DFT code", "notes": ["In a magnetic alloy or element, HSE06 has several states of the d orbitals, and one of lower symmetry may lie below this one. In our tests in HSE06 one did in four of eight such metals, by 0.04 to 0.21 eV per atom. Opposed spins can themselves lower the symmetry and reach such a state, so the difference between the two orders may be off by as much."], "values": {"magnetic order": "ferromagnetic", "spin moment of Fe": 3.2}, "vCPU_hours": 14, "longest_run": "Our DFT code, HSE06 relaxation (8 atoms, 256 k-points, spin-polarised, 6 steps): 25 min on 16 vCPUs (Intel Xeon)"}, {"method": "HSE06+D3", "program": "our DFT code", "notes": ["In a magnetic alloy or element, HSE06+D3 has several states of the d orbitals, and one of lower symmetry may lie below this one. In our tests in HSE06 one did in four of eight such metals, by 0.04 to 0.21 eV per atom. Opposed spins can themselves lower the symmetry and reach such a state, so the difference between the two orders may be off by as much."], "values": {"magnetic order": "ferromagnetic", "spin moment of Fe": 3.07}, "vCPU_hours": 7.0, "longest_run": "Our DFT code, HSE06+D3 relaxation (8 atoms, 256 k-points, spin-polarised, 7 steps): 11 min on 16 vCPUs (AMD EPYC)"}, {"method": "HSEsol", "program": "our DFT code", "notes": ["In a magnetic alloy or element, HSEsol has several states of the d orbitals, and one of lower symmetry may lie below this one. In our tests in HSE06 one did in four of eight such metals, by 0.04 to 0.21 eV per atom. Opposed spins can themselves lower the symmetry and reach such a state, so the difference between the two orders may be off by as much."], "values": {"magnetic order": "ferromagnetic", "spin moment of Fe": 3.06}, "vCPU_hours": 6.2, "longest_run": "Our DFT code, HSEsol relaxation (8 atoms, 256 k-points, spin-polarised, 5 steps): 6.8 min on 16 vCPUs (AMD EPYC)"}, {"method": "PBE0", "program": "our DFT code", "notes": ["In a magnetic alloy or element, PBE0 has several states of the d orbitals, and one of lower symmetry may lie below this one. In our tests in HSE06 one did in four of eight such metals, by 0.04 to 0.21 eV per atom. Opposed spins can themselves lower the symmetry and reach such a state, so the difference between the two orders may be off by as much."], "values": {"magnetic order": "ferromagnetic", "spin moment of Fe": 3.24}, "vCPU_hours": 10, "longest_run": "Our DFT code, PBE0 relaxation (8 atoms, 256 k-points, spin-polarised, 6 steps): 11 min on 16 vCPUs (AMD EPYC)"}, {"method": "r²SCAN0", "program": "our DFT code", "notes": ["In a magnetic alloy or element, r²SCAN0 has several states of the d orbitals, and one of lower symmetry may lie below this one. In our tests in HSE06 one did in four of eight such metals, by 0.04 to 0.21 eV per atom. Opposed spins can themselves lower the symmetry and reach such a state, so the difference between the two orders may be off by as much."], "values": {"magnetic order": "ferromagnetic", "spin moment of Fe": 3.32}, "vCPU_hours": 20, "longest_run": "Our DFT code, r²SCAN0 single point (8 atoms, 256 k-points, spin-polarised): 26 min on 16 vCPUs (AMD EPYC)"}, {"method": "r²SCANh", "program": "our DFT code", "notes": ["In a magnetic alloy or element, r²SCANh has several states of the d orbitals, and one of lower symmetry may lie below this one. In our tests in HSE06 one did in four of eight such metals, by 0.04 to 0.21 eV per atom. Opposed spins can themselves lower the symmetry and reach such a state, so the difference between the two orders may be off by as much."], "values": {"magnetic order": "ferromagnetic", "spin moment of Fe": 2.97}, "vCPU_hours": 8.3, "longest_run": "Our DFT code, r²SCANh relaxation (8 atoms, 256 k-points, spin-polarised, 7 steps): 15 min on 16 vCPUs (Intel Xeon)"}]}, "without_a_value": [{"methods": ["PBE+U in our DFT code"], "why": "Our set-up doesn't run it: PBE+U's Hubbard U and elements' energies were fitted to oxides, and don't hold in an alloy."}, {"methods": ["SCAN in VASP"], "why": "Our set-up doesn't run it."}]}